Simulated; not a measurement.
{"formula": "Be3Al2Si6O18", "space_group": "P6/mcc", "property": "permittivity and refractive index", "units": {}, "notes": ["An index that is measured with visible or near-infrared light lies above its long-wavelength limit, and the more so the nearer the light is to the gap.", "The starting structure is a measured one from the Crystallography Open Database, with 58 atoms in the primitive cell.", "A method without structure_from relaxed the crystal itself. Its time sums all of its runs on this crystal, with any search of magnetic orders. A method with structure_from starts from that ground state, whose runs its time leaves out, and so does one with relaxed_again_from, which then relaxes the crystal by its own method. Runs on elements and free atoms, which many crystals share, are mostly left out too. Machines differ, so like runs' times can differ severalfold. K-points are counted before symmetry."], "notes_on_several_methods": [{"methods": ["B3LYP, of the electrons alone, at long wavelengths", "HSE06+D3, of the electrons alone, at long wavelengths", "HSE06, of the electrons alone, at long wavelengths", "HSEsol, of the electrons alone, at long wavelengths", "PBE0, of the electrons alone, at long wavelengths", "r²SCAN0, of the electrons alone, at long wavelengths", "r²SCANh, of the electrons alone, at long wavelengths"], "note": "The force constants come from a coarser k-mesh than usual, and are corrected by the change that r²SCAN shows between the two."}], "measured": [{"quantity": "refractive index in the basal plane", "value": 1.563, "conditions": "for light polarised in the basal plane, for sodium light, by refractometry, on a single crystal", "source": "Flanigen et al., American Mineralogist, 1967"}, {"quantity": "birefringence", "value": 0.003, "conditions": "for sodium light, by refractometry, on a single crystal", "source": "Flanigen et al., American Mineralogist, 1967"}], "calculated": {"the local density approximation": [{"method": "LDA, of the electrons alone, at long wavelengths", "program": "our DFT code", "structure_from": "LDA", "calculation": "the dielectric response", "qualified_as": {"refractive index in the basal plane": "not at the measured wavelength", "birefringence": "in size; not at the measured wavelength"}, "values": {"refractive index in the basal plane": 1.59, "birefringence": 0.000623}, "vCPU_hours": 1.2, "longest_run": "Our DFT code, LDA DFPT Γ-point phonons, permittivity and Born charges with their ground state (58 atoms, 3×3×3 k-mesh): 4.4 min on 16 vCPUs (AMD EPYC)"}], "GGAs": [{"method": "BLYP, of the electrons alone, at long wavelengths", "program": "our DFT code", "structure_from": "BLYP", "calculation": "the dielectric response", "qualified_as": {"refractive index in the basal plane": "not at the measured wavelength", "birefringence": "in size; not at the measured wavelength"}, "values": {"refractive index in the basal plane": 1.58, "birefringence": 0.00478}, "vCPU_hours": 1.6, "longest_run": "Our DFT code, BLYP DFPT Γ-point phonons, permittivity and Born charges with their ground state (58 atoms, 3×3×3 k-mesh): 5.9 min on 16 vCPUs (AMD EPYC)"}, {"method": "PBE, of the electrons alone, at long wavelengths", "program": "our DFT code", "structure_from": "PBE", "calculation": "the dielectric response", "qualified_as": {"refractive index in the basal plane": "not at the measured wavelength", "birefringence": "in size; not at the measured wavelength"}, "values": {"refractive index in the basal plane": 1.59, "birefringence": 0.00354}, "vCPU_hours": 1.3, "longest_run": "Our DFT code, PBE DFPT Γ-point phonons, permittivity and Born charges with their ground state (58 atoms, 3×3×3 k-mesh): 4.8 min on 16 vCPUs (AMD EPYC)"}, {"method": "PBEsol, of the electrons alone, at long wavelengths", "program": "our DFT code", "structure_from": "PBEsol", "calculation": "the dielectric response", "qualified_as": {"refractive index in the basal plane": "not at the measured wavelength", "birefringence": "in size; not at the measured wavelength"}, "values": {"refractive index in the basal plane": 1.6, "birefringence": 0.00195}, "vCPU_hours": 1.3, "longest_run": "Our DFT code, PBEsol DFPT Γ-point phonons, permittivity and Born charges with their ground state (58 atoms, 3×3×3 k-mesh): 4.7 min on 16 vCPUs (AMD EPYC)"}, {"method": "PBEsol, on the structure from r²SCAN, of the electrons alone, at long wavelengths", "program": "our DFT code", "structure_from": "r²SCAN", "calculation": "the electrons' response", "qualified_as": {"refractive index in the basal plane": "not at the measured wavelength", "birefringence": "in size; not at the measured wavelength"}, "values": {"refractive index in the basal plane": 1.6, "birefringence": 0.00286}, "vCPU_hours": 0.35, "longest_run": "Our DFT code, PBEsol DFPT permittivity and Born charges with their ground state (58 atoms, 3×3×3 k-mesh): 77 s on 16 vCPUs (AMD EPYC)"}, {"method": "revPBE, of the electrons alone, at long wavelengths", "program": "our DFT code", "structure_from": "revPBE", "calculation": "the dielectric response", "qualified_as": {"refractive index in the basal plane": "not at the measured wavelength", "birefringence": "in size; not at the measured wavelength"}, "values": {"refractive index in the basal plane": 1.59, "birefringence": 0.0048}, "vCPU_hours": 1.8, "longest_run": "Our DFT code, revPBE DFPT Γ-point phonons, permittivity and Born charges with their ground state (58 atoms, 3×3×3 k-mesh): 6.7 min on 16 vCPUs (AMD EPYC)"}, {"method": "RPBE, of the electrons alone, at long wavelengths", "program": "our DFT code", "structure_from": "RPBE", "calculation": "the dielectric response", "qualified_as": {"refractive index in the basal plane": "not at the measured wavelength", "birefringence": "in size; not at the measured wavelength"}, "values": {"refractive index in the basal plane": 1.59, "birefringence": 0.00523}, "vCPU_hours": 1.7, "longest_run": "Our DFT code, RPBE DFPT Γ-point phonons, permittivity and Born charges with their ground state (58 atoms, 3×3×3 k-mesh): 6.3 min on 16 vCPUs (AMD EPYC)"}], "GGAs with dispersion forces": [{"method": "PBE+D3, of the electrons alone, at long wavelengths", "program": "our DFT code", "structure_from": "PBE+D3", "calculation": "the dielectric response", "qualified_as": {"refractive index in the basal plane": "not at the measured wavelength", "birefringence": "in size; not at the measured wavelength"}, "values": {"refractive index in the basal plane": 1.59, "birefringence": 0.00359}, "vCPU_hours": 1.3, "longest_run": "Our DFT code, PBE+D3 DFPT Γ-point phonons, permittivity and Born charges with their ground state (58 atoms, 3×3×3 k-mesh): 4.8 min on 16 vCPUs (AMD EPYC)"}, {"method": "revPBE+D3, of the electrons alone, at long wavelengths", "program": "our DFT code", "structure_from": "revPBE+D3", "calculation": "the dielectric response", "qualified_as": {"refractive index in the basal plane": "not at the measured wavelength", "birefringence": "in size; not at the measured wavelength"}, "values": {"refractive index in the basal plane": 1.59, "birefringence": 0.00431}, "vCPU_hours": 1.4, "longest_run": "Our DFT code, revPBE+D3 DFPT Γ-point phonons, permittivity and Born charges with their ground state (58 atoms, 3×3×3 k-mesh): 5.1 min on 16 vCPUs (AMD EPYC)"}], "meta-GGAs": [{"method": "r²SCAN with independent particles and r²SCAN's gap, at 589 nm", "program": "our DFT code", "structure_from": "r²SCAN", "calculation": "an absorption spectrum", "qualified_as": {"refractive index": "a mean over directions", "birefringence": "in size"}, "values": {"refractive index": 1.58, "birefringence": 0.00272}, "minus_measured": {"birefringence": -0.00028}, "vCPU_hours": 1.9, "longest_run": "Our DFT code, r²SCAN single point with independent-particle optics (58 atoms, 3×3×3 k-mesh, 164 empty bands): 7.1 min on 16 vCPUs (AMD EPYC)", "time_is_shared_with": ["r²SCAN with independent particles and r²SCAN's gap, at long wavelengths"]}, {"method": "r²SCAN with independent particles and r²SCAN's gap, at long wavelengths", "program": "our DFT code", "structure_from": "r²SCAN", "calculation": "an absorption spectrum", "qualified_as": {"refractive index": "a mean over directions; not at the measured wavelength", "birefringence": "in size; not at the measured wavelength"}, "values": {"refractive index": 1.57, "birefringence": 0.00283}, "vCPU_hours": 1.9, "longest_run": "Our DFT code, r²SCAN single point with independent-particle optics (58 atoms, 3×3×3 k-mesh, 164 empty bands): 7.1 min on 16 vCPUs (AMD EPYC)", "time_is_shared_with": ["r²SCAN with independent particles and r²SCAN's gap, at 589 nm"]}, {"method": "r²SCAN+D3, of the electrons alone, at long wavelengths", "program": "our DFT code", "structure_from": "r²SCAN+D3", "calculation": "the dielectric response", "qualified_as": {"refractive index in the basal plane": "not at the measured wavelength", "birefringence": "in size; not at the measured wavelength"}, "values": {"refractive index in the basal plane": 1.56, "birefringence": 0.00166}, "vCPU_hours": 2.6, "longest_run": "Our DFT code, r²SCAN+D3 DFPT Γ-point phonons, permittivity and Born charges with their ground state (58 atoms, 3×3×3 k-mesh): 9.8 min on 16 vCPUs (AMD EPYC)"}, {"method": "r²SCAN, of the electrons alone, at long wavelengths", "program": "our DFT code", "structure_from": "r²SCAN", "calculation": "the dielectric response", "qualified_as": {"refractive index in the basal plane": "not at the measured wavelength", "birefringence": "in size; not at the measured wavelength"}, "values": {"refractive index in the basal plane": 1.56, "birefringence": 0.00164}, "vCPU_hours": 2.3, "longest_run": "Our DFT code, r²SCAN DFPT Γ-point phonons, permittivity and Born charges with their ground state (58 atoms, 3×3×3 k-mesh): 8.7 min on 16 vCPUs (AMD EPYC)"}, {"method": "r²SCAN, of the electrons alone, at long wavelengths", "program": "VASP 6.6.1", "structure_from": "r²SCAN", "calculation": "the dielectric response", "qualified_as": {"refractive index in the basal plane": "not at the measured wavelength", "birefringence": "in size; not at the measured wavelength"}, "notes": ["VASP calculated the response to a field from finite fields, and the vibrations at Γ from displacements in r²SCAN, for the crystal as our DFT code relaxed it."], "values": {"refractive index in the basal plane": 1.55, "birefringence": 0.00164}}, {"method": "r²SCAN, of the electrons alone, at long wavelengths", "program": "our DFT code", "structure_from": "r²SCAN+rVV10", "calculation": "the dielectric response", "qualified_as": {"refractive index in the basal plane": "not at the measured wavelength", "birefringence": "in size; not at the measured wavelength"}, "values": {"refractive index in the basal plane": 1.56, "birefringence": 0.00156}, "vCPU_hours": 5.1, "longest_run": "Our DFT code, r²SCAN+rVV10 finite-difference Γ-point phonons with their ground state (58 atoms, 3×3×3 k-mesh): 15 min on 16 vCPUs (AMD EPYC)"}, {"method": "r²SCAN, of the electrons alone, at long wavelengths", "program": "our DFT code", "structure_from": "r²SCAN+D4", "calculation": "the dielectric response", "qualified_as": {"refractive index in the basal plane": "not at the measured wavelength", "birefringence": "in size; not at the measured wavelength"}, "values": {"refractive index in the basal plane": 1.56, "birefringence": 0.00161}, "vCPU_hours": 3.7, "longest_run": "Our DFT code, r²SCAN+D4 finite-difference Γ-point phonons with their ground state (58 atoms, 3×3×3 k-mesh): 9.8 min on 16 vCPUs (Intel Xeon)"}, {"method": "r²SCAN, on the structure from r²SCAN, of the electrons alone, at long wavelengths", "program": "our DFT code", "structure_from": "r²SCAN", "calculation": "the electrons' response", "qualified_as": {"refractive index in the basal plane": "not at the measured wavelength", "birefringence": "in size; not at the measured wavelength"}, "values": {"refractive index in the basal plane": 1.56, "birefringence": 0.00164}, "vCPU_hours": 0.52, "longest_run": "Our DFT code, r²SCAN DFPT permittivity and Born charges with their ground state (58 atoms, 3×3×3 k-mesh): 1.9 min on 16 vCPUs (AMD EPYC)"}], "hybrid functionals": [{"method": "B3LYP, of the electrons alone, at long wavelengths", "program": "our DFT code", "structure_from": "B3LYP", "calculation": "the dielectric response", "qualified_as": {"refractive index in the basal plane": "not at the measured wavelength", "birefringence": "in size; not at the measured wavelength"}, "values": {"refractive index in the basal plane": 1.54, "birefringence": 0.00374}, "vCPU_hours": 33, "longest_run": "Our DFT code, B3LYP DFPT Γ-point phonons with their ground state (58 atoms, 2×2×2 k-mesh): 47 min on 32 vCPUs (Intel Xeon)"}, {"method": "HSE06+D3, of the electrons alone, at long wavelengths", "program": "our DFT code", "structure_from": "HSE06+D3", "calculation": "the dielectric response", "qualified_as": {"refractive index in the basal plane": "not at the measured wavelength", "birefringence": "in size; not at the measured wavelength"}, "values": {"refractive index in the basal plane": 1.55, "birefringence": 0.00328}, "vCPU_hours": 24, "longest_run": "Our DFT code, HSE06+D3 DFPT Γ-point phonons with their ground state (58 atoms, 2×2×2 k-mesh): 30 min on 32 vCPUs (AMD EPYC)"}, {"method": "HSE06, of the electrons alone, at long wavelengths", "program": "our DFT code", "structure_from": "HSE06", "calculation": "the dielectric response", "qualified_as": {"refractive index in the basal plane": "not at the measured wavelength", "birefringence": "in size; not at the measured wavelength"}, "values": {"refractive index in the basal plane": 1.55, "birefringence": 0.00297}, "vCPU_hours": 29, "longest_run": "Our DFT code, HSE06 DFPT Γ-point phonons with their ground state (58 atoms, 2×2×2 k-mesh): 34 min on 32 vCPUs (Intel Xeon)"}, {"method": "HSE06, on the structure from r²SCAN, of the electrons alone, at long wavelengths", "program": "our DFT code", "structure_from": "r²SCAN", "calculation": "the electrons' response", "qualified_as": {"refractive index in the basal plane": "not at the measured wavelength", "birefringence": "in size; not at the measured wavelength"}, "values": {"refractive index in the basal plane": 1.55, "birefringence": 0.00266}, "vCPU_hours": 2.8, "longest_run": "Our DFT code, HSE06 DFPT permittivity and Born charges with their ground state (58 atoms, 2×2×2 k-mesh): 4.6 min on 32 vCPUs (AMD EPYC)"}, {"method": "HSEsol, of the electrons alone, at long wavelengths", "program": "our DFT code", "structure_from": "HSEsol", "calculation": "the dielectric response", "qualified_as": {"refractive index in the basal plane": "not at the measured wavelength", "birefringence": "in size; not at the measured wavelength"}, "values": {"refractive index in the basal plane": 1.55, "birefringence": 0.00202}, "vCPU_hours": 42, "longest_run": "Our DFT code, HSEsol DFPT Γ-point phonons with their ground state (58 atoms, 2×2×2 k-mesh): 51 min on 32 vCPUs (Intel Xeon)"}, {"method": "PBE0, of the electrons alone, at long wavelengths", "program": "our DFT code", "structure_from": "PBE0", "calculation": "the dielectric response", "qualified_as": {"refractive index in the basal plane": "not at the measured wavelength", "birefringence": "in size; not at the measured wavelength"}, "values": {"refractive index in the basal plane": 1.55, "birefringence": 0.00287}, "vCPU_hours": 28, "longest_run": "Our DFT code, PBE0 DFPT Γ-point phonons with their ground state (58 atoms, 2×2×2 k-mesh): 39 min on 32 vCPUs (Intel Xeon)"}, {"method": "r²SCAN with independent particles and HSE06's gap, at 589 nm", "program": "our DFT code", "structure_from": "r²SCAN", "calculation": "an absorption spectrum", "qualified_as": {"refractive index": "a mean over directions", "birefringence": "in size"}, "values": {"refractive index": 1.54, "birefringence": 0.00275}, "minus_measured": {"birefringence": -0.00025}, "vCPU_hours": 2.8, "longest_run": "Our DFT code, r²SCAN single point with independent-particle optics (58 atoms, 3×3×3 k-mesh, 164 empty bands): 5.6 min on 16 vCPUs (AMD EPYC)", "time_is_shared_with": ["r²SCAN with independent particles and HSE06's gap, at long wavelengths"]}, {"method": "r²SCAN with independent particles and HSE06's gap, at long wavelengths", "program": "our DFT code", "structure_from": "r²SCAN", "calculation": "an absorption spectrum", "qualified_as": {"refractive index": "a mean over directions; not at the measured wavelength", "birefringence": "in size; not at the measured wavelength"}, "values": {"refractive index": 1.54, "birefringence": 0.00281}, "vCPU_hours": 2.8, "longest_run": "Our DFT code, r²SCAN single point with independent-particle optics (58 atoms, 3×3×3 k-mesh, 164 empty bands): 5.6 min on 16 vCPUs (AMD EPYC)", "time_is_shared_with": ["r²SCAN with independent particles and HSE06's gap, at 589 nm"]}, {"method": "r²SCAN0, of the electrons alone, at long wavelengths", "program": "our DFT code", "structure_from": "r²SCAN0", "calculation": "the dielectric response", "qualified_as": {"refractive index in the basal plane": "not at the measured wavelength", "birefringence": "in size; not at the measured wavelength"}, "values": {"refractive index in the basal plane": 1.53, "birefringence": 0.00171}, "vCPU_hours": 31, "longest_run": "Our DFT code, r²SCAN0 DFPT Γ-point phonons with their ground state (58 atoms, 2×2×2 k-mesh): 38 min on 32 vCPUs (Intel Xeon)"}, {"method": "r²SCANh, of the electrons alone, at long wavelengths", "program": "our DFT code", "structure_from": "r²SCANh", "calculation": "the dielectric response", "qualified_as": {"refractive index in the basal plane": "not at the measured wavelength", "birefringence": "in size; not at the measured wavelength"}, "values": {"refractive index in the basal plane": 1.54, "birefringence": 0.00159}, "vCPU_hours": 20, "longest_run": "Our DFT code, r²SCANh DFPT Γ-point phonons with their ground state (58 atoms, 2×2×2 k-mesh): 22 min on 32 vCPUs (AMD EPYC)"}], "GW and the Bethe–Salpeter equation": [{"method": "r²SCAN with independent particles and G₀W₀'s gap, at 589 nm", "program": "our DFT code", "structure_from": "r²SCAN", "calculation": "an absorption spectrum", "qualified_as": {"refractive index": "a mean over directions", "birefringence": "in size"}, "notes": ["A shift to G₀W₀'s gap, with no excitons to draw the absorption back down, tends to make the index and its dispersion too low, most where the gap is wide."], "values": {"refractive index": 1.5, "birefringence": 0.00269}, "minus_measured": {"birefringence": -0.00031}, "vCPU_hours": 39, "longest_run": "Our DFT code, G₀W₀@r²SCAN quasiparticle energies with their ground state (58 atoms, 3×3×3 k-mesh, 1,682 bands, 100 eV screening cutoff): 18 min on 60 vCPUs (AMD EPYC)", "time_is_shared_with": ["r²SCAN with independent particles and G₀W₀'s gap, at long wavelengths"]}, {"method": "r²SCAN with independent particles and G₀W₀'s gap, at long wavelengths", "program": "our DFT code", "structure_from": "r²SCAN", "calculation": "an absorption spectrum", "qualified_as": {"refractive index": "a mean over directions; not at the measured wavelength", "birefringence": "in size; not at the measured wavelength"}, "notes": ["A shift to G₀W₀'s gap, with no excitons to draw the absorption back down, tends to make the index and its dispersion too low, most where the gap is wide."], "values": {"refractive index": 1.49, "birefringence": 0.00271}, "vCPU_hours": 39, "longest_run": "Our DFT code, G₀W₀@r²SCAN quasiparticle energies with their ground state (58 atoms, 3×3×3 k-mesh, 1,682 bands, 100 eV screening cutoff): 18 min on 60 vCPUs (AMD EPYC)", "time_is_shared_with": ["r²SCAN with independent particles and G₀W₀'s gap, at 589 nm"]}]}}